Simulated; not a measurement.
{"formula": "PbSe", "space_group": "Fm-3m", "property": "heat capacity and entropy", "units": {"heat capacity": "J/(K·mol of atoms)", "standard entropy": "J/(K·mol of atoms)"}, "notes": ["A measured heat capacity is at constant pressure, and so tends to lie above one at constant volume. It also includes any share of the spins and of the conduction electrons.", "A measured entropy includes any share of the spins and of the conduction electrons, and what expansion adds, which a value at a fixed volume leaves out.", "The starting structure is a measured one from the Crystallography Open Database, with 2 atoms in the primitive cell.", "A method without structure_from relaxed the crystal itself. Its time sums all of its runs on this crystal, with any search of magnetic orders. A method with structure_from starts from that ground state, whose runs its time leaves out, and so does one with relaxed_again_from, which then relaxes the crystal by its own method. Runs on elements and free atoms, which many crystals share, are mostly left out too. Machines differ, so like runs' times can differ severalfold. K-points are counted before symmetry."], "measured": [{"quantity": "heat capacity", "value": 25.1, "conditions": "at 298 K", "source": "quoted by the CRC Handbook of Chemistry and Physics, 2000"}, {"quantity": "standard entropy", "value": 51.25, "conditions": "at 298 K", "source": "quoted by the CRC Handbook of Chemistry and Physics, 2000"}], "calculated": {"learned potentials": [{"method": "PET-MAD", "program": "the learned potential PET-MAD", "relaxed_again_from": "r²SCAN+rVV10", "calculation": "harmonic phonons in a learned potential", "qualified_as": {"heat capacity": "harmonic, at constant volume, on a structure that the potential relaxed and DFT didn't, at 298 K", "standard entropy": "harmonic, on a structure that the potential relaxed and DFT didn't, at 298 K"}, "values": {"heat capacity": 24.6, "standard entropy": 53.9}, "minus_measured": {"heat capacity": -0.5, "standard entropy": 2.6}, "vCPU_hours": 0.024, "longest_run": "phonopy, phonon spectrum and thermal properties from given force constants (2 atoms): 1 s on 4 vCPUs (AMD EPYC)"}, {"method": "PET-OMAD", "program": "the learned potential PET-OMAD", "relaxed_again_from": "r²SCAN+rVV10", "calculation": "harmonic phonons in a learned potential", "qualified_as": {"heat capacity": "harmonic, at constant volume, on a structure that the potential relaxed and DFT didn't, at 298 K", "standard entropy": "harmonic, on a structure that the potential relaxed and DFT didn't, at 298 K"}, "values": {"heat capacity": 24.6, "standard entropy": 53.2}, "minus_measured": {"heat capacity": -0.5, "standard entropy": 2.0}, "vCPU_hours": 0.023, "longest_run": "phonopy, phonon spectrum and thermal properties from given force constants (2 atoms): 1 s on 4 vCPUs (AMD EPYC)"}, {"method": "PET-OMAD, quasi-harmonic to first order, at constant pressure, on a structure that the potential relaxed and DFT didn't, at 300 K", "program": "the learned potential PET-OMAD", "relaxed_again_from": "r²SCAN+rVV10", "calculation": "quasi-harmonic phonons in a learned potential", "values": {"heat capacity": 25.8}, "minus_measured": {"heat capacity": 0.7}, "vCPU_hours": 0.047, "longest_run": "The learned potential PET-OMAD, relaxation, and quasi-harmonic phonons in supercells (2-atom unit cell): 31 s on 4 vCPUs (AMD EPYC)"}, {"method": "PET-OMat", "program": "the learned potential PET-OMat", "relaxed_again_from": "r²SCAN+rVV10", "calculation": "harmonic phonons in a learned potential", "qualified_as": {"heat capacity": "harmonic, at constant volume, on a structure that the potential relaxed and DFT didn't, at 298 K", "standard entropy": "harmonic, on a structure that the potential relaxed and DFT didn't, at 298 K"}, "values": {"heat capacity": 24.6, "standard entropy": 53.4}, "minus_measured": {"heat capacity": -0.5, "standard entropy": 2.1}, "vCPU_hours": 0.023, "longest_run": "phonopy, phonon spectrum and thermal properties from given force constants (2 atoms): 2 s on 4 vCPUs (AMD EPYC)"}, {"method": "PET-OMat, quasi-harmonic to first order, at constant pressure, on a structure that the potential relaxed and DFT didn't, at 300 K", "program": "the learned potential PET-OMat", "relaxed_again_from": "r²SCAN+rVV10", "calculation": "quasi-harmonic phonons in a learned potential", "values": {"heat capacity": 26.0}, "minus_measured": {"heat capacity": 0.9}, "vCPU_hours": 0.047, "longest_run": "The learned potential PET-OMat, relaxation, and quasi-harmonic phonons in supercells (2-atom unit cell): 31 s on 4 vCPUs (AMD EPYC)"}], "GGAs": [{"method": "PBEsol, quasi-harmonic to first order, at constant pressure, with the electrons' part, if any, at 300 K, on the crystal relaxed again in that", "program": "The DFT code; the learned potential PET-OMAD; the learned potential PET-MAD; the learned potential PET-OMat", "relaxed_again_from": "r²SCAN+rVV10", "calculation": "quasi-harmonic phonons", "notes": ["Learned potentials only chose its wavevectors and screened its stability."], "values": {"heat capacity": 25.5}, "minus_measured": {"heat capacity": 0.4}, "vCPU_hours": 4.7, "longest_run": "PBEsol single point (12 atoms, 180 k-points): 73 s on 16 vCPUs (Intel Xeon)"}], "meta-GGAs": [{"method": "r²SCAN+rVV10, quasi-harmonic to first order, at constant pressure, with the electrons' part, if any, at 300 K", "program": "The DFT code; the learned potential PET-OMAD; the learned potential PET-MAD; the learned potential PET-OMat", "structure_from": "r²SCAN+rVV10", "calculation": "quasi-harmonic phonons", "notes": ["Learned potentials only chose its wavevectors and screened its stability."], "values": {"heat capacity": 25.6}, "minus_measured": {"heat capacity": 0.5}, "vCPU_hours": 22, "longest_run": "r²SCAN+rVV10 single point (12 atoms, 160 k-points): 6.0 min on 16 vCPUs (Intel Xeon)"}]}, "without_a_value": [{"methods": ["quasi-harmonic phonons in a learned potential (potential: PET-MAD)"], "why": "It ran, and gave no value of this that we count. Its report says: The expansion isn't settled, since some modes change so steeply with strain that the approximation fails by 300 K, as it does near a soft mode or in a very anharmonic crystal."}]}